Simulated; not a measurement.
{"formula": "LaTi2Al20", "space_group": "Fd-3m", "property": "cell", "units": {"volume": "Å³ per atom", "a": "Å"}, "notes": ["The measured volume is a single paper's, mostly at room temperature, and other papers' can differ from it by 1 or 2%.", "A calculated cell leaves out zero-point and thermal expansion, unless its method names them.", "The starting structure is a measured one from the Crystallography Open Database, with 46 atoms in the primitive cell.", "Each ground state has the lowest of a few collinear magnetic orders, which needn't be the real crystal's.", "A method without structure_from relaxed the crystal itself. Its time sums all of its runs on this crystal, with any search of magnetic orders. A method with structure_from starts from that ground state, whose runs its time leaves out, and so does one with relaxed_again_from, which then relaxes the crystal by its own method. Runs on elements and free atoms, which many crystals share, are mostly left out too. Machines differ, so like runs' times can differ severalfold. K-points are counted before symmetry."], "measured": [{"quantity": "volume", "value": 17.52, "conditions": "at 298 K", "source": "Kangas et al., Journal of Solid State Chemistry, 2012; COD 1562862"}, {"quantity": "a", "value": 14.771, "conditions": "at 298 K", "source": "Kangas et al., Journal of Solid State Chemistry, 2012; COD 1562862"}], "calculated": {"the local density approximation": [{"method": "LDA", "program": "our DFT code", "values": {"volume": 16.64, "a": 14.521}, "minus_measured": {"volume": -0.88, "a": -0.25}, "volume_above_measured_percent": -5.0, "magnetic_order": "none", "vCPU_hours": 0.27, "longest_run": "Our DFT code, LDA single point (46 atoms, 16 k-points, spin-polarised): 35 s on 4 vCPUs (AMD EPYC)"}], "GGAs": [{"method": "AM05", "program": "VASP 6.6.1", "values": {"volume": 16.99, "a": 14.622}, "minus_measured": {"volume": -0.53, "a": -0.149}, "volume_above_measured_percent": -3.0, "magnetic_order": "none"}, {"method": "BLYP", "program": "our DFT code", "values": {"volume": 18.26, "a": 14.979}, "minus_measured": {"volume": 0.74, "a": 0.208}, "volume_above_measured_percent": 4.3, "magnetic_order": "none", "vCPU_hours": 0.25, "longest_run": "Our DFT code, BLYP single point (46 atoms, 16 k-points, spin-polarised): 40 s on 4 vCPUs (AMD EPYC)"}, {"method": "PBE", "program": "our DFT code", "values": {"volume": 17.46, "a": 14.754}, "minus_measured": {"volume": -0.06, "a": -0.017}, "volume_above_measured_percent": -0.3, "magnetic_order": "none", "vCPU_hours": 0.38, "longest_run": "Our DFT code, PBE single point (46 atoms, 16 k-points, spin-polarised): 39 s on 4 vCPUs (AMD EPYC)"}, {"method": "PBEsol", "program": "our DFT code", "values": {"volume": 17.06, "a": 14.642}, "minus_measured": {"volume": -0.46, "a": -0.129}, "volume_above_measured_percent": -2.6, "magnetic_order": "none", "vCPU_hours": 0.28, "longest_run": "Our DFT code, PBEsol single point (46 atoms, 16 k-points, spin-polarised): 39 s on 4 vCPUs (AMD EPYC)"}, {"method": "revPBE", "program": "our DFT code", "values": {"volume": 17.73, "a": 14.83}, "minus_measured": {"volume": 0.21, "a": 0.059}, "volume_above_measured_percent": 1.2, "magnetic_order": "none", "vCPU_hours": 0.27, "longest_run": "Our DFT code, revPBE single point (46 atoms, 16 k-points, spin-polarised): 39 s on 4 vCPUs (AMD EPYC)"}, {"method": "RPBE", "program": "our DFT code", "values": {"volume": 17.81, "a": 14.854}, "minus_measured": {"volume": 0.29, "a": 0.083}, "volume_above_measured_percent": 1.7, "magnetic_order": "none", "vCPU_hours": 0.29, "longest_run": "Our DFT code, RPBE single point (46 atoms, 16 k-points, spin-polarised): 40 s on 4 vCPUs (AMD EPYC)"}], "GGAs with dispersion forces": [{"method": "BEEF-vdW", "program": "VASP 6.6.1", "values": {"volume": 17.33, "a": 14.719}, "minus_measured": {"volume": -0.19, "a": -0.052}, "volume_above_measured_percent": -1.0, "magnetic_order": "none"}, {"method": "optB86b-vdW", "program": "VASP 6.6.1", "values": {"volume": 17.32, "a": 14.715}, "minus_measured": {"volume": -0.2, "a": -0.056}, "volume_above_measured_percent": -1.1, "magnetic_order": "none"}, {"method": "optB88-vdW", "program": "VASP 6.6.1", "values": {"volume": 17.53, "a": 14.775}, "minus_measured": {"volume": 0.01, "a": 0.004}, "volume_above_measured_percent": 0.1, "magnetic_order": "none"}, {"method": "PBE+D3", "program": "our DFT code", "values": {"volume": 16.76, "a": 14.555}, "minus_measured": {"volume": -0.76, "a": -0.216}, "volume_above_measured_percent": -4.3, "magnetic_order": "none", "vCPU_hours": 0.34, "longest_run": "Our DFT code, PBE+D3 single point (46 atoms, 16 k-points, spin-polarised): 39 s on 4 vCPUs (AMD EPYC)"}, {"method": "rev-vdW-DF2", "program": "VASP 6.6.1", "values": {"volume": 17.34, "a": 14.722}, "minus_measured": {"volume": -0.18, "a": -0.049}, "volume_above_measured_percent": -1.0, "magnetic_order": "none"}, {"method": "revPBE+D3", "program": "our DFT code", "values": {"volume": 16.41, "a": 14.453}, "minus_measured": {"volume": -1.11, "a": -0.318}, "volume_above_measured_percent": -6.3, "magnetic_order": "none", "vCPU_hours": 0.26, "longest_run": "Our DFT code, revPBE+D3 single point (46 atoms, 16 k-points, spin-polarised): 39 s on 4 vCPUs (AMD EPYC)"}, {"method": "rVV10", "program": "VASP 6.6.1", "values": {"volume": 17.43, "a": 14.747}, "minus_measured": {"volume": -0.09, "a": -0.024}, "volume_above_measured_percent": -0.5, "magnetic_order": "none"}, {"method": "vdW-DF-cx", "program": "VASP 6.6.1", "values": {"volume": 17.24, "a": 14.692}, "minus_measured": {"volume": -0.28, "a": -0.079}, "volume_above_measured_percent": -1.6, "magnetic_order": "none"}, {"method": "vdW-DF2", "program": "VASP 6.6.1", "values": {"volume": 18.15, "a": 14.948}, "minus_measured": {"volume": 0.63, "a": 0.177}, "volume_above_measured_percent": 3.6, "magnetic_order": "none"}, {"method": "vdW-DF3-opt2", "program": "VASP 6.6.1", "values": {"volume": 17.28, "a": 14.705}, "minus_measured": {"volume": -0.24, "a": -0.066}, "volume_above_measured_percent": -1.3, "magnetic_order": "none"}], "meta-GGAs": [{"method": "LAK", "program": "VASP 6.6.1", "values": {"volume": 17.2, "a": 14.682}, "minus_measured": {"volume": -0.32, "a": -0.089}, "volume_above_measured_percent": -1.8, "magnetic_order": "none"}, {"method": "MS2", "program": "VASP 6.6.1", "values": {"volume": 17.07, "a": 14.646}, "minus_measured": {"volume": -0.45, "a": -0.125}, "volume_above_measured_percent": -2.5, "magnetic_order": "none"}, {"method": "revTPSS", "program": "VASP 6.6.1", "values": {"volume": 17.06, "a": 14.641}, "minus_measured": {"volume": -0.46, "a": -0.13}, "volume_above_measured_percent": -2.6, "magnetic_order": "none"}, {"method": "r²SCAN", "program": "our DFT code", "values": {"volume": 17.1, "a": 14.653}, "minus_measured": {"volume": -0.42, "a": -0.118}, "volume_above_measured_percent": -2.4, "magnetic_order": "none", "vCPU_hours": 0.29, "longest_run": "Our DFT code, r²SCAN single point with band energies (46 atoms, 4×4×4 k-mesh, bands at 32 k-points): 21 s on 16 vCPUs (Intel Xeon)"}, {"method": "r²SCAN", "program": "VASP 6.6.1", "values": {"volume": 17.05, "a": 14.64}, "minus_measured": {"volume": -0.47, "a": -0.131}, "volume_above_measured_percent": -2.6, "magnetic_order": "none"}, {"method": "r²SCAN+D3", "program": "our DFT code", "values": {"volume": 16.8, "a": 14.567}, "minus_measured": {"volume": -0.72, "a": -0.204}, "volume_above_measured_percent": -4.1, "magnetic_order": "none", "vCPU_hours": 0.34, "longest_run": "Our DFT code, r²SCAN+D3 single point (46 atoms, 16 k-points, spin-polarised): 18 s on 4 vCPUs (AMD EPYC)"}, {"method": "r²SCAN+D4", "program": "our DFT code", "values": {"volume": 16.92, "a": 14.603}, "minus_measured": {"volume": -0.6, "a": -0.168}, "volume_above_measured_percent": -3.4, "magnetic_order": "none", "vCPU_hours": 0.33, "longest_run": "Our DFT code, r²SCAN+D4 relaxation (46 atoms, 4×4×4 k-mesh, 4 steps): 19 s on 16 vCPUs (AMD EPYC)"}, {"method": "r²SCAN+rVV10", "program": "our DFT code", "values": {"volume": 17.03, "a": 14.632}, "minus_measured": {"volume": -0.49, "a": -0.139}, "volume_above_measured_percent": -2.8, "magnetic_order": "none", "vCPU_hours": 0.36, "longest_run": "Our DFT code, r²SCAN+rVV10 single point with band energies (46 atoms, 4×4×4 k-mesh, bands at 32 k-points): 26 s on 16 vCPUs (AMD EPYC)"}, {"method": "SCAN", "program": "VASP 6.6.1", "values": {"volume": 17.06, "a": 14.641}, "minus_measured": {"volume": -0.46, "a": -0.13}, "volume_above_measured_percent": -2.6, "magnetic_order": "ferromagnetic, undecided"}], "hybrid functionals": [{"method": "B3LYP", "program": "our DFT code", "values": {"volume": 17.78, "a": 14.846}, "minus_measured": {"volume": 0.26, "a": 0.075}, "volume_above_measured_percent": 1.5, "magnetic_order": "none", "vCPU_hours": 8.0, "longest_run": "Our DFT code, B3LYP single point (46 atoms, 16 k-points, spin-polarised): 11 min on 16 vCPUs (Intel Xeon)"}, {"method": "HSE06", "program": "our DFT code", "values": {"volume": 17.22, "a": 14.688}, "minus_measured": {"volume": -0.3, "a": -0.083}, "volume_above_measured_percent": -1.7, "magnetic_order": "none", "vCPU_hours": 5.6, "longest_run": "Our DFT code, HSE06 single point (46 atoms, 16 k-points, spin-polarised): 7.2 min on 16 vCPUs (Intel Xeon)"}, {"method": "HSE06+D3", "program": "our DFT code", "values": {"volume": 16.35, "a": 14.435}, "minus_measured": {"volume": -1.17, "a": -0.336}, "volume_above_measured_percent": -6.7, "magnetic_order": "none", "vCPU_hours": 5.4, "longest_run": "Our DFT code, HSE06+D3 single point (46 atoms, 16 k-points, spin-polarised): 6.3 min on 16 vCPUs (AMD EPYC)"}, {"method": "HSEsol", "program": "our DFT code", "values": {"volume": 16.94, "a": 14.608}, "minus_measured": {"volume": -0.58, "a": -0.163}, "volume_above_measured_percent": -3.3, "magnetic_order": "none", "vCPU_hours": 6.1, "longest_run": "Our DFT code, HSEsol single point (46 atoms, 16 k-points, spin-polarised): 9.2 min on 16 vCPUs (Intel Xeon)"}, {"method": "PBE0", "program": "our DFT code", "values": {"volume": 17.15, "a": 14.667}, "minus_measured": {"volume": -0.37, "a": -0.104}, "volume_above_measured_percent": -2.1, "magnetic_order": "none", "vCPU_hours": 8.6, "longest_run": "Our DFT code, PBE0 single point (46 atoms, 16 k-points, spin-polarised): 11 min on 16 vCPUs (AMD EPYC)"}, {"method": "r²SCAN0", "program": "our DFT code", "values": {"volume": 16.97, "a": 14.616}, "minus_measured": {"volume": -0.55, "a": -0.155}, "volume_above_measured_percent": -3.1, "magnetic_order": "none", "vCPU_hours": 9.8, "longest_run": "Our DFT code, r²SCAN0 single point (46 atoms, 16 k-points, spin-polarised): 14 min on 16 vCPUs (Intel Xeon)"}, {"method": "r²SCANh", "program": "our DFT code", "values": {"volume": 17.04, "a": 14.636}, "minus_measured": {"volume": -0.48, "a": -0.135}, "volume_above_measured_percent": -2.7, "magnetic_order": "none", "vCPU_hours": 8.4, "longest_run": "Our DFT code, r²SCANh single point (46 atoms, 16 k-points, spin-polarised): 9.9 min on 16 vCPUs (Intel Xeon)"}]}, "without_a_value": [{"methods": ["OFR2 in VASP"], "why": "Our set-up doesn't run it."}]}